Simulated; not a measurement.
{"formula": "Nb", "space_group": "Im-3m", "property": "heat capacity and entropy", "units": {"heat capacity": "J/(K·mol of atoms)", "standard entropy": "J/(K·mol of atoms)"}, "notes": ["A measured heat capacity is at constant pressure, and so tends to lie above one at constant volume. It also includes any share of the spins and of the conduction electrons.", "A measured entropy includes any share of the spins and of the conduction electrons, and what expansion adds, which a value at a fixed volume leaves out.", "The starting structure is a measured one from the Crystallography Open Database, with 1 atom in the primitive cell.", "A method without structure_from relaxed the crystal itself. Its time sums all of its runs on this crystal, with any search of magnetic orders. A method with structure_from starts from that ground state, whose runs its time leaves out, and so does one with relaxed_again_from, which then relaxes the crystal by its own method. Runs on elements and free atoms, which many crystals share, are mostly left out too. Machines differ, so like runs' times can differ severalfold. K-points are counted before symmetry."], "measured": [{"quantity": "heat capacity", "value": 24.6, "conditions": "at 298 K, from a thermochemical table", "source": "quoted by the CRC Handbook of Chemistry and Physics, 2000"}, {"quantity": "standard entropy", "value": 36.4, "conditions": "at 298 K, from a thermochemical table", "source": "quoted by the CRC Handbook of Chemistry and Physics, 2000"}], "calculated": {"learned potentials": [{"method": "PET-MAD, quasi-harmonic to first order, at constant pressure, on a structure that the potential relaxed and DFT didn't, at 300 K", "program": "the learned potential PET-MAD", "relaxed_again_from": "r²SCAN", "calculation": "quasi-harmonic phonons in a learned potential", "values": {"heat capacity": 24.3}, "minus_measured": {"heat capacity": -0.3}, "vCPU_hours": 0.047, "longest_run": "The learned potential PET-MAD, relaxation, and quasi-harmonic phonons in supercells (1-atom unit cell): 30 s on 4 vCPUs (AMD EPYC)"}, {"method": "PET-OMAD, quasi-harmonic to first order, at constant pressure, on a structure that the potential relaxed and DFT didn't, at 300 K", "program": "the learned potential PET-OMAD", "relaxed_again_from": "r²SCAN", "calculation": "quasi-harmonic phonons in a learned potential", "values": {"heat capacity": 24.3}, "minus_measured": {"heat capacity": -0.3}, "vCPU_hours": 0.037, "longest_run": "The learned potential PET-OMAD, relaxation, and quasi-harmonic phonons in supercells (1-atom unit cell): 23 s on 4 vCPUs (AMD EPYC)"}, {"method": "PET-OMat, quasi-harmonic to first order, at constant pressure, on a structure that the potential relaxed and DFT didn't, at 300 K", "program": "the learned potential PET-OMat", "relaxed_again_from": "r²SCAN", "calculation": "quasi-harmonic phonons in a learned potential", "values": {"heat capacity": 24.5}, "minus_measured": {"heat capacity": -0.1}, "vCPU_hours": 0.038, "longest_run": "The learned potential PET-OMat, relaxation, and quasi-harmonic phonons in supercells (1-atom unit cell): 24 s on 4 vCPUs (AMD EPYC)"}], "GGAs": [{"method": "PBEsol, quasi-harmonic to first order, at constant pressure, with the electrons' part, if any, at 300 K, on the crystal relaxed again in that", "program": "The DFT code; the learned potential PET-OMAD; the learned potential PET-MAD; the learned potential PET-OMat", "relaxed_again_from": "r²SCAN", "calculation": "quasi-harmonic phonons", "notes": ["Learned potentials only chose its wavevectors and screened its stability."], "values": {"heat capacity": 25.2}, "minus_measured": {"heat capacity": 0.6}, "vCPU_hours": 0.27, "longest_run": "PBEsol single point (6 atoms, 288 k-points): 14 s on 4 vCPUs (Intel Xeon)"}], "meta-GGAs": [{"method": "r²SCAN, quasi-harmonic to first order, at constant pressure, with the electrons' part, if any, at 300 K", "program": "The DFT code; the learned potential PET-OMAD; the learned potential PET-MAD; the learned potential PET-OMat", "structure_from": "r²SCAN", "calculation": "quasi-harmonic phonons", "notes": ["Learned potentials only chose its wavevectors and screened its stability."], "values": {"heat capacity": 25.3}, "minus_measured": {"heat capacity": 0.7}, "vCPU_hours": 0.59, "longest_run": "r²SCAN single point (6 atoms, 288 k-points): 37 s on 4 vCPUs (Intel Xeon)"}]}}